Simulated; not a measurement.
{"formula": "Co2TiGa", "space_group": "Fm-3m", "property": "magnetic order and moments", "units": {"net spin moment": "μB per formula unit"}, "notes": ["A measured moment includes the orbital part, which a calculation without spin–orbit coupling leaves out.", "The measured volume is a single paper's, mostly at room temperature, and other papers' can differ from it by 1 or 2%.", "The starting structure is a measured one from the Crystallography Open Database, with 4 atoms in the primitive cell.", "Each ground state has the lowest of a few collinear magnetic orders, which needn't be the real crystal's.", "A method without structure_from relaxed the crystal itself. Its time sums all of its runs on this crystal, with any search of magnetic orders. A method with structure_from starts from that ground state, whose runs its time leaves out, and so does one with relaxed_again_from, which then relaxes the crystal by its own method. Runs on elements and free atoms, which many crystals share, are mostly left out too. Machines differ, so like runs' times can differ severalfold. K-points are counted before symmetry."], "measured": [{"quantity": "net moment", "value": 0.75, "source": "quoted by Kandpal et al., arXiv:cond-mat/0611179, 2006"}], "calculated": {"the local density approximation": [{"method": "LDA, of the spins alone", "program": "our DFT code", "values": {"net spin moment": 0.73}, "minus_measured": {"net spin moment": -0.02}, "volume_above_measured_percent": -8.0, "magnetic_order": "ferromagnetic, undecided", "vCPU_hours": 0.62, "longest_run": "Our DFT code, LDA single point (8 atoms, 432 k-points, spin-polarised, light settings): 55 s on 4 vCPUs (Intel Xeon)"}], "GGAs": [{"method": "AM05, of the spins alone", "program": "VASP 6.6.1", "values": {"net spin moment": 0.94}, "minus_measured": {"net spin moment": 0.19}, "volume_above_measured_percent": -5.1, "magnetic_order": "ferromagnetic"}, {"method": "BLYP, of the spins alone", "program": "our DFT code", "values": {"net spin moment": 1.01}, "minus_measured": {"net spin moment": 0.26}, "volume_above_measured_percent": 3.3, "magnetic_order": "ferromagnetic", "vCPU_hours": 1.0, "longest_run": "Our DFT code, BLYP single point (8 atoms, 2,048 k-points, spin-polarised): 66 s on 4 vCPUs (Intel Xeon)"}, {"method": "PBE, of the spins alone", "program": "VASP 6.6.1", "values": {"net spin moment": 1.01}, "minus_measured": {"net spin moment": 0.26}, "volume_above_measured_percent": -0.7, "magnetic_order": "ferromagnetic"}, {"method": "PBE, of the spins alone", "program": "our DFT code", "values": {"net spin moment": 1.0}, "minus_measured": {"net spin moment": 0.25}, "volume_above_measured_percent": -0.7, "magnetic_order": "ferromagnetic", "vCPU_hours": 0.77, "longest_run": "Our DFT code, PBE single point (8 atoms, 2,048 k-points, spin-polarised): 77 s on 4 vCPUs (Intel Xeon)"}, {"method": "PBEsol, of the spins alone", "program": "our DFT code", "values": {"net spin moment": 0.99}, "minus_measured": {"net spin moment": 0.24}, "volume_above_measured_percent": -4.8, "magnetic_order": "ferromagnetic", "vCPU_hours": 0.57, "longest_run": "Our DFT code, PBEsol single point (16 atoms, 216 k-points, spin-polarised, light settings): 96 s on 4 vCPUs (Intel Xeon)"}, {"method": "PBEsol, of the spins alone", "program": "VASP 6.6.1", "values": {"net spin moment": 0.99}, "minus_measured": {"net spin moment": 0.24}, "volume_above_measured_percent": -4.7, "magnetic_order": "ferromagnetic"}, {"method": "revPBE, of the spins alone", "program": "our DFT code", "values": {"net spin moment": 1.01}, "minus_measured": {"net spin moment": 0.26}, "volume_above_measured_percent": 1.1, "magnetic_order": "ferromagnetic", "vCPU_hours": 1.2, "longest_run": "Our DFT code, revPBE relaxation (16 atoms, 1,024 k-points, spin-polarised, 4 steps): 81 s on 16 vCPUs (Intel Xeon)"}, {"method": "RPBE, of the spins alone", "program": "our DFT code", "values": {"net spin moment": 1.01}, "minus_measured": {"net spin moment": 0.26}, "volume_above_measured_percent": 1.9, "magnetic_order": "ferromagnetic", "vCPU_hours": 0.49, "longest_run": "Our DFT code, RPBE single point (8 atoms, 2,048 k-points, spin-polarised): 66 s on 4 vCPUs (Intel Xeon)"}], "GGAs with dispersion forces": [{"method": "BEEF-vdW, of the spins alone", "program": "VASP 6.6.1", "values": {"net spin moment": 1.01}, "minus_measured": {"net spin moment": 0.26}, "volume_above_measured_percent": 0.4, "magnetic_order": "ferromagnetic, undecided"}, {"method": "optB86b-vdW, of the spins alone", "program": "VASP 6.6.1", "values": {"net spin moment": 1.0}, "minus_measured": {"net spin moment": 0.25}, "volume_above_measured_percent": -3.0, "magnetic_order": "ferromagnetic"}, {"method": "optB88-vdW, of the spins alone", "program": "VASP 6.6.1", "values": {"net spin moment": 1.0}, "minus_measured": {"net spin moment": 0.25}, "volume_above_measured_percent": -1.5, "magnetic_order": "ferromagnetic"}, {"method": "PBE+D3, of the spins alone", "program": "our DFT code", "values": {"net spin moment": 1.0}, "minus_measured": {"net spin moment": 0.25}, "volume_above_measured_percent": -4.2, "magnetic_order": "ferromagnetic", "vCPU_hours": 0.86, "longest_run": "Our DFT code, PBE+D3 single point (8 atoms, 2,048 k-points, spin-polarised): 72 s on 4 vCPUs (Intel Xeon)"}, {"method": "rev-vdW-DF2, of the spins alone", "program": "VASP 6.6.1", "values": {"net spin moment": 1.0}, "minus_measured": {"net spin moment": 0.25}, "volume_above_measured_percent": -2.7, "magnetic_order": "ferromagnetic"}, {"method": "revPBE+D3, of the spins alone", "program": "our DFT code", "values": {"net spin moment": 1.0}, "minus_measured": {"net spin moment": 0.25}, "volume_above_measured_percent": -5.6, "magnetic_order": "ferromagnetic", "vCPU_hours": 0.75, "longest_run": "Our DFT code, revPBE+D3 relaxation (16 atoms, 1,024 k-points, spin-polarised, 5 steps): 43 s on 16 vCPUs (AMD EPYC)"}, {"method": "rVV10, of the spins alone", "program": "VASP 6.6.1", "values": {"net spin moment": 1.0}, "minus_measured": {"net spin moment": 0.25}, "volume_above_measured_percent": 0.5, "magnetic_order": "ferromagnetic"}, {"method": "vdW-DF-cx, of the spins alone", "program": "VASP 6.6.1", "values": {"net spin moment": 1.0}, "minus_measured": {"net spin moment": 0.25}, "volume_above_measured_percent": -4.2, "magnetic_order": "ferromagnetic"}, {"method": "vdW-DF2, of the spins alone", "program": "VASP 6.6.1", "values": {"net spin moment": 1.01}, "minus_measured": {"net spin moment": 0.26}, "volume_above_measured_percent": 5.7, "magnetic_order": "ferromagnetic"}, {"method": "vdW-DF3-opt2, of the spins alone", "program": "VASP 6.6.1", "values": {"net spin moment": 1.0}, "minus_measured": {"net spin moment": 0.25}, "volume_above_measured_percent": -3.1, "magnetic_order": "ferromagnetic"}], "meta-GGAs": [{"method": "LAK, of the spins alone", "program": "VASP 6.6.1", "qualified_as": {"net spin moment": "in its own antiferromagnetic order"}, "values": {"net spin moment": 0.0}, "minus_measured": {"net spin moment": -0.75}, "volume_above_measured_percent": 4.5, "magnetic_order": "antiferromagnetic"}, {"method": "MS2, of the spins alone", "program": "VASP 6.6.1", "qualified_as": {"net spin moment": "in its own antiferromagnetic order"}, "notes": ["In our tests on magnetic metals, MS2's runs in VASP on one structure settled in states up to 0.17 eV per atom apart."], "values": {"net spin moment": 0.0}, "minus_measured": {"net spin moment": -0.75}, "volume_above_measured_percent": -1.7, "magnetic_order": "antiferromagnetic"}, {"method": "r²SCAN+D3, of the spins alone", "program": "our DFT code", "qualified_as": {"net spin moment": "in its own antiferromagnetic order"}, "notes": ["In our tests, without D3, r²SCAN made most magnetic metals' net moments too large, a few by over half. A weak moment can be several times too large, and even a large one may not be real."], "values": {"net spin moment": 0.0}, "minus_measured": {"net spin moment": -0.75}, "volume_above_measured_percent": -3.3, "magnetic_order": "antiferromagnetic", "vCPU_hours": 0.45, "longest_run": "Our DFT code, r²SCAN+D3 single point with band energies (8 atoms, 864 k-points, bands at 207 k-points, spin-polarised): 42 s on 16 vCPUs (Intel Xeon)"}, {"method": "r²SCAN+D4, of the spins alone", "program": "our DFT code", "qualified_as": {"net spin moment": "in its own antiferromagnetic order"}, "notes": ["In our tests, without D4, r²SCAN made most magnetic metals' net moments too large, a few by over half. A weak moment can be several times too large, and even a large one may not be real."], "values": {"net spin moment": 0.0}, "minus_measured": {"net spin moment": -0.75}, "volume_above_measured_percent": -2.5, "magnetic_order": "antiferromagnetic", "vCPU_hours": 0.42, "longest_run": "Our DFT code, r²SCAN+D4 single point (4 atoms, 9×9×9 k-mesh, spin-polarised, light settings): 62 s on 4 vCPUs (Intel Xeon)"}, {"method": "r²SCAN+rVV10, of the spins alone", "program": "our DFT code", "qualified_as": {"net spin moment": "in its own antiferromagnetic order"}, "notes": ["In our tests, without rVV10, r²SCAN made most magnetic metals' net moments too large, a few by over half. A weak moment can be several times too large, and even a large one may not be real."], "values": {"net spin moment": 0.0}, "minus_measured": {"net spin moment": -0.75}, "volume_above_measured_percent": -2.5, "magnetic_order": "antiferromagnetic", "vCPU_hours": 0.35, "longest_run": "Our DFT code, r²SCAN+rVV10 single point (8 atoms, 432 k-points, spin-polarised, light settings): 25 s on 4 vCPUs (Intel Xeon)"}, {"method": "r²SCAN, of the spins alone", "program": "our DFT code", "qualified_as": {"net spin moment": "in its own antiferromagnetic order"}, "notes": ["In our tests r²SCAN made most magnetic metals' net moments too large, a few by over half. A weak moment can be several times too large, and even a large one may not be real."], "values": {"net spin moment": 0.0}, "minus_measured": {"net spin moment": -0.75}, "volume_above_measured_percent": -1.6, "magnetic_order": "antiferromagnetic", "vCPU_hours": 0.47, "longest_run": "Our DFT code, r²SCAN single point (8 atoms, 864 k-points, spin-polarised): 60 s on 4 vCPUs (Intel Xeon)"}, {"method": "r²SCAN, of the spins alone", "program": "VASP 6.6.1", "qualified_as": {"net spin moment": "in its own antiferromagnetic order"}, "notes": ["In our tests r²SCAN made most magnetic metals' net moments too large, a few by over half. A weak moment can be several times too large, and even a large one may not be real."], "values": {"net spin moment": 0.0}, "minus_measured": {"net spin moment": -0.75}, "volume_above_measured_percent": -1.6, "magnetic_order": "antiferromagnetic"}, {"method": "r²SCAN, of the spins alone", "program": "ABINIT 10.8.3", "qualified_as": {"net spin moment": "in its own antiferromagnetic order"}, "notes": ["In our tests r²SCAN made most magnetic metals' net moments too large, a few by over half. A weak moment can be several times too large, and even a large one may not be real."], "values": {"net spin moment": 0.0}, "minus_measured": {"net spin moment": -0.75}, "volume_above_measured_percent": -1.1, "magnetic_order": "antiferromagnetic"}], "hybrid functionals": [{"method": "B3LYP, of the spins alone", "program": "our DFT code", "qualified_as": {"net spin moment": "in its own antiferromagnetic order"}, "values": {"net spin moment": 0.0}, "minus_measured": {"net spin moment": -0.75}, "volume_above_measured_percent": 4.0, "magnetic_order": "antiferromagnetic", "vCPU_hours": 6.2, "longest_run": "Our DFT code, B3LYP relaxation (8 atoms, 216 k-points, spin-polarised, 5 steps): 9.2 min on 16 vCPUs (AMD EPYC)"}, {"method": "HSE06+D3, of the spins alone", "program": "our DFT code", "qualified_as": {"net spin moment": "in its own antiferromagnetic order"}, "values": {"net spin moment": 0.0}, "minus_measured": {"net spin moment": -0.75}, "volume_above_measured_percent": -3.4, "magnetic_order": "antiferromagnetic", "vCPU_hours": 4.1, "longest_run": "Our DFT code, HSE06+D3 relaxation (8 atoms, 216 k-points, spin-polarised, 4 steps): 4.0 min on 16 vCPUs (AMD EPYC)"}, {"method": "HSE06, of the spins alone", "program": "our DFT code", "qualified_as": {"net spin moment": "in its own antiferromagnetic order"}, "values": {"net spin moment": 0.0}, "minus_measured": {"net spin moment": -0.75}, "volume_above_measured_percent": 1.9, "magnetic_order": "antiferromagnetic", "vCPU_hours": 8.2, "longest_run": "Our DFT code, HSE06 relaxation (8 atoms, 216 k-points, spin-polarised, 5 steps): 21 min on 16 vCPUs (Intel Xeon)"}, {"method": "HSEsol, of the spins alone", "program": "our DFT code", "qualified_as": {"net spin moment": "in its own antiferromagnetic order"}, "values": {"net spin moment": 0.0}, "minus_measured": {"net spin moment": -0.75}, "volume_above_measured_percent": -2.0, "magnetic_order": "antiferromagnetic", "vCPU_hours": 6.7, "longest_run": "Our DFT code, HSEsol relaxation (8 atoms, 216 k-points, spin-polarised, 4 steps): 13 min on 16 vCPUs (AMD EPYC)"}, {"method": "PBE0, of the spins alone", "program": "our DFT code", "qualified_as": {"net spin moment": "in its own antiferromagnetic order"}, "values": {"net spin moment": 0.0}, "minus_measured": {"net spin moment": -0.75}, "volume_above_measured_percent": 1.7, "magnetic_order": "antiferromagnetic", "vCPU_hours": 11, "longest_run": "Our DFT code, PBE0 relaxation (8 atoms, 216 k-points, spin-polarised, 5 steps): 23 min on 16 vCPUs (Intel Xeon)"}, {"method": "r²SCAN0, of the spins alone", "program": "our DFT code", "qualified_as": {"net spin moment": "in its own antiferromagnetic order"}, "values": {"net spin moment": 0.0}, "minus_measured": {"net spin moment": -0.75}, "volume_above_measured_percent": 2.2, "magnetic_order": "antiferromagnetic", "vCPU_hours": 10, "longest_run": "Our DFT code, r²SCAN0 single point (8 atoms, 216 k-points, spin-polarised): 8.5 min on 16 vCPUs (Intel Xeon)"}, {"method": "r²SCANh, of the spins alone", "program": "our DFT code", "qualified_as": {"net spin moment": "in its own antiferromagnetic order"}, "values": {"net spin moment": 0.0}, "minus_measured": {"net spin moment": -0.75}, "volume_above_measured_percent": -0.1, "magnetic_order": "antiferromagnetic", "vCPU_hours": 4.4, "longest_run": "Our DFT code, r²SCANh relaxation (8 atoms, 216 k-points, spin-polarised, 4 steps): 5.1 min on 16 vCPUs (AMD EPYC)"}]}, "without_a_value": [{"methods": ["SCAN in VASP"], "why": "Our set-up doesn't run it."}, {"methods": ["PBE+U in our DFT code"], "why": "Our set-up doesn't run it: PBE+U's Hubbard U and elements' energies were fitted to oxides, and don't hold in an alloy."}, {"methods": ["revTPSS in VASP", "OFR2 in VASP"], "why": "It gave no result. The electrons settled in another state when the bands were calculated."}, {"methods": ["r²SCAN-L in VASP"], "why": "It gave no result. The electrons did not reach self-consistency."}]}